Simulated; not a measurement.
{"formula": "CuZn", "space_group": "Pm-3m", "property": "formation and cohesive energy", "units": {"formation energy": "eV per atom", "cohesive energy": "eV per atom"}, "notes": ["A measured enthalpy of formation is usually for about 298 K, and from the elements in their standard states. It includes zero-point motion and the heat that the compound and its elements take up from 0 K, which a calculated formation energy leaves out.", "The measured volume is a single paper's, mostly at room temperature, and other papers' can differ from it by 1 or 2%.", "The starting structure is a measured one from the Crystallography Open Database, with 2 atoms in the primitive cell.", "A method without structure_from relaxed the crystal itself. Its time sums all of its runs on this crystal, with any search of magnetic orders. A method with structure_from starts from that ground state, whose runs its time leaves out, and so does one with relaxed_again_from, which then relaxes the crystal by its own method. Runs on elements and free atoms, which many crystals share, are mostly left out too. Machines differ, so like runs' times can differ severalfold. K-points are counted before symmetry."], "measured": [{"quantity": "enthalpy of formation", "value": -0.124, "conditions": "taken here to be of the form with space group Pm-3m", "source": "quoted by Nepal et al., arXiv:2007.11150, 2020"}, {"quantity": "cohesive energy", "value": 2.55, "conditions": "as an enthalpy, which we made from the first enthalpy of formation above and the elements' measured enthalpies of atomisation at 298 K", "source": "for the elements, Cox et al., CODATA Key Values for Thermodynamics, 1989", "remark": "Vibrations, and the free atoms' spin–orbit coupling, usually put such a value below the cohesive energy that is calculated without them, most of all with light or with heavy elements."}], "calculated": {"the local density approximation": [{"method": "LDA", "program": "our DFT code", "notes": ["Its PAW files were made for PBE, and in tests two programs' LDA formation energies typically differed by 0.01 eV per atom, and by 0.02 in oxides."], "values": {"formation energy": -0.107}, "minus_measured": {"formation energy": 0.017}, "volume_above_measured_percent": -7.5, "vCPU_hours": 0.024, "longest_run": "Our DFT code, LDA relaxation (2 atoms, 8,192 k-points, 4 steps): 6 s on 4 vCPUs (AMD EPYC)"}], "GGAs": [{"method": "AM05", "program": "VASP 6.6.1", "values": {"formation energy": -0.105}, "minus_measured": {"formation energy": 0.019}, "volume_above_measured_percent": -3.7}, {"method": "BLYP", "program": "our DFT code", "values": {"formation energy": -0.04}, "minus_measured": {"formation energy": 0.084}, "volume_above_measured_percent": 8.8, "vCPU_hours": 0.028, "longest_run": "Our DFT code, BLYP relaxation (2 atoms, 8,788 k-points, 4 steps): 7 s on 4 vCPUs (AMD EPYC)"}, {"method": "PBE", "program": "our DFT code", "values": {"formation energy": -0.09}, "minus_measured": {"formation energy": 0.034}, "volume_above_measured_percent": 1.9, "vCPU_hours": 0.048, "longest_run": "Our DFT code, PBE relaxation (2 atoms, 8,788 k-points, 4 steps): 17 s on 4 vCPUs (Intel Xeon)"}, {"method": "PBEsol", "program": "our DFT code", "values": {"formation energy": -0.102}, "minus_measured": {"formation energy": 0.022}, "volume_above_measured_percent": -3.7, "vCPU_hours": 0.021, "longest_run": "Our DFT code, PBEsol relaxation (2 atoms, 8,788 k-points, 4 steps): 6 s on 4 vCPUs (AMD EPYC)"}, {"method": "revPBE", "program": "our DFT code", "values": {"formation energy": -0.086}, "minus_measured": {"formation energy": 0.038}, "volume_above_measured_percent": 4.7, "vCPU_hours": 0.027, "longest_run": "Our DFT code, revPBE relaxation (2 atoms, 3,456 k-points, 7 steps): 6 s on 4 vCPUs (AMD EPYC)"}, {"method": "RPBE", "program": "our DFT code", "values": {"formation energy": -0.085}, "minus_measured": {"formation energy": 0.039}, "volume_above_measured_percent": 5.8, "vCPU_hours": 0.041, "longest_run": "Our DFT code, RPBE relaxation (2 atoms, 3,456 k-points, 7 steps): 18 s on 4 vCPUs (Intel Xeon)"}], "GGAs with dispersion forces": [{"method": "BEEF-vdW", "program": "VASP 6.6.1", "values": {"formation energy": -0.085}, "minus_measured": {"formation energy": 0.039}, "volume_above_measured_percent": 4.9}, {"method": "optB86b-vdW", "program": "VASP 6.6.1", "values": {"formation energy": -0.094}, "minus_measured": {"formation energy": 0.03}, "volume_above_measured_percent": -0.8}, {"method": "optB88-vdW", "program": "VASP 6.6.1", "values": {"formation energy": -0.078}, "minus_measured": {"formation energy": 0.046}, "volume_above_measured_percent": 1.7}, {"method": "PBE+D3", "program": "our DFT code", "values": {"formation energy": -0.096}, "minus_measured": {"formation energy": 0.028}, "volume_above_measured_percent": -3.5, "vCPU_hours": 0.039, "longest_run": "Our DFT code, PBE+D3 relaxation (2 atoms, 8,788 k-points, 4 steps): 17 s on 4 vCPUs (Intel Xeon)"}, {"method": "rev-vdW-DF2", "program": "VASP 6.6.1", "values": {"formation energy": -0.09}, "minus_measured": {"formation energy": 0.034}, "volume_above_measured_percent": -0.1}, {"method": "revPBE+D3", "program": "our DFT code", "values": {"formation energy": -0.097}, "minus_measured": {"formation energy": 0.027}, "volume_above_measured_percent": -6.0, "vCPU_hours": 0.023, "longest_run": "Our DFT code, revPBE+D3 relaxation (2 atoms, 8,788 k-points, 3 steps): 5 s on 4 vCPUs (AMD EPYC)"}, {"method": "rVV10", "program": "VASP 6.6.1", "values": {"formation energy": -0.081}, "minus_measured": {"formation energy": 0.043}, "volume_above_measured_percent": 3.4}, {"method": "vdW-DF-cx", "program": "VASP 6.6.1", "values": {"formation energy": -0.1}, "minus_measured": {"formation energy": 0.024}, "volume_above_measured_percent": -2.5}, {"method": "vdW-DF2", "program": "VASP 6.6.1", "values": {"formation energy": -0.021}, "minus_measured": {"formation energy": 0.103}, "volume_above_measured_percent": 13.2}, {"method": "vdW-DF3-opt2", "program": "VASP 6.6.1", "values": {"formation energy": -0.091}, "minus_measured": {"formation energy": 0.033}, "volume_above_measured_percent": -0.6}], "meta-GGAs": [{"method": "LAK", "program": "VASP 6.6.1", "values": {"formation energy": -0.097}, "minus_measured": {"formation energy": 0.027}, "volume_above_measured_percent": 3.3}, {"method": "MS2", "program": "VASP 6.6.1", "values": {"formation energy": -0.111}, "minus_measured": {"formation energy": 0.013}, "volume_above_measured_percent": -4.4}, {"method": "OFR2", "program": "VASP 6.6.1", "notes": ["In our tests this functional took one or more elements, which it isn't run on, to energies that seem too low by over 0.1 eV per atom. A compound could do the same."], "values": {"formation energy": -0.098}, "minus_measured": {"formation energy": 0.026}, "volume_above_measured_percent": -4.2}, {"method": "revTPSS", "program": "VASP 6.6.1", "notes": ["In our tests this functional took one or more elements, which it isn't run on, to energies that seem too low by over 0.1 eV per atom. A compound could do the same."], "values": {"formation energy": -0.108}, "minus_measured": {"formation energy": 0.016}, "volume_above_measured_percent": -4.4}, {"method": "r²SCAN", "program": "our DFT code", "values": {"formation energy": -0.108, "cohesive energy": 2.79}, "minus_measured": {"formation energy": 0.016, "cohesive energy": 0.24}, "volume_above_measured_percent": -2.6, "vCPU_hours": 0.047, "longest_run": "Our DFT code, r²SCAN relaxation (2 atoms, 8,788 k-points, 4 steps): 10 s on 4 vCPUs (AMD EPYC)"}, {"method": "r²SCAN", "program": "VASP 6.6.1", "values": {"formation energy": -0.107, "cohesive energy": 2.78}, "minus_measured": {"formation energy": 0.017, "cohesive energy": 0.23}, "volume_above_measured_percent": -2.6}, {"method": "r²SCAN+D3", "program": "our DFT code", "values": {"formation energy": -0.111}, "minus_measured": {"formation energy": 0.013}, "volume_above_measured_percent": -4.9, "vCPU_hours": 0.057, "longest_run": "Our DFT code, r²SCAN+D3 relaxation (2 atoms, 3,456 k-points, 5 steps): 20 s on 4 vCPUs (Intel Xeon)"}, {"method": "r²SCAN+D4", "program": "our DFT code", "values": {"formation energy": -0.109}, "minus_measured": {"formation energy": 0.015}, "volume_above_measured_percent": -3.9, "vCPU_hours": 0.037, "longest_run": "Our DFT code, r²SCAN+D4 relaxation (2 atoms, 8,788 k-points, 4 steps): 9 s on 4 vCPUs (AMD EPYC)"}, {"method": "r²SCAN+rVV10", "program": "our DFT code", "values": {"formation energy": -0.112, "cohesive energy": 3.02}, "minus_measured": {"formation energy": 0.012, "cohesive energy": 0.47}, "volume_above_measured_percent": -3.9, "vCPU_hours": 0.036, "longest_run": "Our DFT code, r²SCAN+rVV10 relaxation (2 atoms, 8,788 k-points, 4 steps): 9 s on 4 vCPUs (AMD EPYC 9R45)"}, {"method": "SCAN", "program": "VASP 6.6.1", "values": {"formation energy": -0.103}, "minus_measured": {"formation energy": 0.021}, "volume_above_measured_percent": -4.3}], "hybrid functionals": [{"method": "B3LYP", "program": "our DFT code", "values": {"formation energy": -0.077}, "minus_measured": {"formation energy": 0.047}, "volume_above_measured_percent": 6.7, "vCPU_hours": 0.8, "longest_run": "Our DFT code, B3LYP relaxation (2 atoms, 2,048 k-points, 7 steps): 2.8 min on 16 vCPUs (AMD EPYC)"}, {"method": "HSE06", "program": "our DFT code", "values": {"formation energy": -0.121}, "minus_measured": {"formation energy": 0.003}, "volume_above_measured_percent": 1.8, "vCPU_hours": 0.57, "longest_run": "Our DFT code, HSE06 relaxation (2 atoms, 2,048 k-points, 5 steps): 2.0 min on 16 vCPUs (AMD EPYC)"}, {"method": "HSE06+D3", "program": "our DFT code", "values": {"formation energy": -0.132}, "minus_measured": {"formation energy": -0.008}, "volume_above_measured_percent": -4.9, "vCPU_hours": 1.3, "longest_run": "Our DFT code, HSE06+D3 relaxation (2 atoms, 2,048 k-points, 4 steps): 4.8 min on 16 vCPUs (Intel Xeon)"}, {"method": "HSEsol", "program": "our DFT code", "values": {"formation energy": -0.131}, "minus_measured": {"formation energy": -0.007}, "volume_above_measured_percent": -2.4, "vCPU_hours": 0.72, "longest_run": "Our DFT code, HSEsol relaxation (2 atoms, 2,048 k-points, 4 steps): 2.5 min on 16 vCPUs (Intel Xeon)"}, {"method": "PBE0", "program": "our DFT code", "values": {"formation energy": -0.125}, "minus_measured": {"formation energy": -0.001}, "volume_above_measured_percent": 1.4, "vCPU_hours": 0.7, "longest_run": "Our DFT code, PBE0 relaxation (2 atoms, 2,048 k-points, 5 steps): 2.5 min on 16 vCPUs (AMD EPYC)"}, {"method": "r²SCAN0", "program": "our DFT code", "values": {"formation energy": -0.135}, "minus_measured": {"formation energy": -0.011}, "volume_above_measured_percent": -1.4, "vCPU_hours": 0.47, "longest_run": "Our DFT code, r²SCAN0 relaxation (2 atoms, 2,048 k-points, 4 steps): 94 s on 16 vCPUs (AMD EPYC)"}, {"method": "r²SCANh", "program": "our DFT code", "values": {"formation energy": -0.121}, "minus_measured": {"formation energy": 0.003}, "volume_above_measured_percent": -2.2, "vCPU_hours": 0.46, "longest_run": "Our DFT code, r²SCANh relaxation (2 atoms, 2,048 k-points, 4 steps): 93 s on 16 vCPUs (AMD EPYC)"}]}}